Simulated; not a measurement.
{"formula": "ZrSnS3", "space_group": "Pnma", "property": "cell", "units": {"volume": "Å³ per atom", "a": "Å", "b": "Å", "c": "Å"}, "notes": ["The measured volume is a single paper's, mostly at room temperature, and other papers' can differ from it by 1 or 2%.", "A calculated cell leaves out zero-point and thermal expansion, unless its method names them.", "The starting structure is a measured one from the Crystallography Open Database, with 20 atoms in the primitive cell.", "A method without structure_from relaxed the crystal itself. Its time sums all of its runs on this crystal, with any search of magnetic orders. A method with structure_from starts from that ground state, whose runs its time leaves out, and so does one with relaxed_again_from, which then relaxes the crystal by its own method. Runs on elements and free atoms, which many crystals share, are mostly left out too. Machines differ, so like runs' times can differ severalfold. K-points are counted before symmetry."], "caution": "Some of these results are doubtful; see the notes after them.", "measured": [{"quantity": "volume", "value": 23.63, "conditions": "at 295 K", "source": "Meetsma et al., Acta Crystallographica C, 1993; COD 2001131"}, {"quantity": "a", "value": 9.188, "conditions": "at 295 K", "source": "Meetsma et al., Acta Crystallographica C, 1993; COD 2001131"}, {"quantity": "b", "value": 3.717, "conditions": "at 295 K", "source": "Meetsma et al., Acta Crystallographica C, 1993; COD 2001131"}, {"quantity": "c", "value": 13.839, "conditions": "at 295 K", "source": "Meetsma et al., Acta Crystallographica C, 1993; COD 2001131"}], "calculated": {"the local density approximation": [{"method": "LDA", "program": "our DFT code", "values": {"volume": 22.24, "a": 9.065, "b": 3.663, "c": 13.399}, "minus_measured": {"volume": -1.39, "a": -0.123, "b": -0.054, "c": -0.44}, "volume_above_measured_percent": -5.9, "vCPU_hours": 0.26, "longest_run": "Our DFT code, LDA single point (20 atoms, 20 k-points, spin-polarised): 19 s on 4 vCPUs (AMD EPYC)"}], "GGAs": [{"method": "BLYP", "program": "our DFT code", "caution": "Some of these results are doubtful; see the notes after them.", "values": {"volume": 33.24}, "minus_measured": {"volume": 9.61}, "volume_above_measured_percent": 40.7, "vCPU_hours": 0.34, "longest_run": "Our DFT code, BLYP relaxation (20 atoms, 20 k-points, 17 steps): 55 s on 4 vCPUs (AMD EPYC)"}, {"method": "PBE", "program": "our DFT code", "values": {"volume": 25.48, "a": 9.583, "b": 3.751, "c": 14.179}, "minus_measured": {"volume": 1.85, "a": 0.395, "b": 0.034, "c": 0.34}, "volume_above_measured_percent": 7.8, "vCPU_hours": 0.18, "longest_run": "Our DFT code, PBE relaxation (20 atoms, 20 k-points, 9 steps): 37 s on 4 vCPUs (AMD EPYC)"}, {"method": "PBEsol", "program": "our DFT code", "values": {"volume": 23.11, "a": 9.196, "b": 3.692, "c": 13.614}, "minus_measured": {"volume": -0.52, "a": 0.008, "b": -0.025, "c": -0.225}, "volume_above_measured_percent": -2.2, "vCPU_hours": 0.27, "longest_run": "Our DFT code, PBEsol relaxation (20 atoms, 20 k-points, 10 steps): 42 s on 4 vCPUs (AMD EPYC)"}, {"method": "revPBE", "program": "our DFT code", "caution": "Some of these results are doubtful; see the notes after them.", "values": {"volume": 36.71}, "minus_measured": {"volume": 13.08}, "volume_above_measured_percent": 55.4, "vCPU_hours": 0.35, "longest_run": "Our DFT code, revPBE relaxation (20 atoms, 20 k-points, 17 steps): 96 s on 4 vCPUs (AMD EPYC)"}, {"method": "RPBE", "program": "our DFT code", "caution": "Some of these results are doubtful; see the notes after them.", "values": {"volume": 35.26, "a": 10.752, "b": 3.776, "c": 17.369}, "minus_measured": {"volume": 11.63, "a": 1.564, "b": 0.059, "c": 3.53}, "volume_above_measured_percent": 49.2, "vCPU_hours": 0.31, "longest_run": "Our DFT code, RPBE relaxation (20 atoms, 20 k-points, 14 steps): 74 s on 4 vCPUs (AMD EPYC)"}], "GGAs with dispersion forces": [{"method": "BEEF-vdW", "program": "VASP 6.6.1", "values": {"volume": 25.89, "a": 9.569, "b": 3.77, "c": 14.355}, "minus_measured": {"volume": 2.26, "a": 0.381, "b": 0.053, "c": 0.516}, "volume_above_measured_percent": 9.6}, {"method": "optB86b-vdW", "program": "VASP 6.6.1", "values": {"volume": 23.66, "a": 9.229, "b": 3.724, "c": 13.77}, "minus_measured": {"volume": 0.03, "a": 0.041, "b": 0.007, "c": -0.069}, "volume_above_measured_percent": 0.1}, {"method": "optB88-vdW", "program": "VASP 6.6.1", "values": {"volume": 24.25, "a": 9.326, "b": 3.752, "c": 13.86}, "minus_measured": {"volume": 0.62, "a": 0.138, "b": 0.035, "c": 0.021}, "volume_above_measured_percent": 2.6}, {"method": "PBE+D3", "program": "our DFT code", "values": {"volume": 23.05, "a": 9.146, "b": 3.709, "c": 13.594}, "minus_measured": {"volume": -0.58, "a": -0.042, "b": -0.008, "c": -0.245}, "volume_above_measured_percent": -2.4, "vCPU_hours": 0.29, "longest_run": "Our DFT code, PBE+D3 single point (20 atoms, 96 k-points): 20 s on 4 vCPUs (AMD EPYC)"}, {"method": "rev-vdW-DF2", "program": "VASP 6.6.1", "values": {"volume": 23.78, "a": 9.251, "b": 3.73, "c": 13.782}, "minus_measured": {"volume": 0.15, "a": 0.063, "b": 0.013, "c": -0.057}, "volume_above_measured_percent": 0.6}, {"method": "revPBE+D3", "program": "our DFT code", "values": {"volume": 22.33, "a": 8.974, "b": 3.689, "c": 13.489}, "minus_measured": {"volume": -1.3, "a": -0.214, "b": -0.028, "c": -0.35}, "volume_above_measured_percent": -5.5, "vCPU_hours": 0.36, "longest_run": "Our DFT code, revPBE+D3 relaxation (20 atoms, 48 k-points, 5 steps): 21 s on 16 vCPUs (Intel Xeon)"}, {"method": "rVV10", "program": "VASP 6.6.1", "values": {"volume": 24.51, "a": 9.359, "b": 3.783, "c": 13.842}, "minus_measured": {"volume": 0.88, "a": 0.171, "b": 0.066, "c": 0.003}, "volume_above_measured_percent": 3.7}, {"method": "vdW-DF-cx", "program": "VASP 6.6.1", "values": {"volume": 23.15, "a": 9.142, "b": 3.703, "c": 13.678}, "minus_measured": {"volume": -0.48, "a": -0.046, "b": -0.014, "c": -0.161}, "volume_above_measured_percent": -2.0}, {"method": "vdW-DF2", "program": "VASP 6.6.1", "values": {"volume": 26.82, "a": 9.732, "b": 3.864, "c": 14.266}, "minus_measured": {"volume": 3.19, "a": 0.544, "b": 0.147, "c": 0.427}, "volume_above_measured_percent": 13.5}, {"method": "vdW-DF3-opt2", "program": "VASP 6.6.1", "values": {"volume": 23.55, "a": 9.211, "b": 3.723, "c": 13.735}, "minus_measured": {"volume": -0.08, "a": 0.023, "b": 0.006, "c": -0.104}, "volume_above_measured_percent": -0.3}], "meta-GGAs": [{"method": "LAK", "program": "VASP 6.6.1", "values": {"volume": 26.22, "a": 9.571, "b": 3.801, "c": 14.415}, "minus_measured": {"volume": 2.59, "a": 0.383, "b": 0.084, "c": 0.576}, "volume_above_measured_percent": 10.9}, {"method": "MS2", "program": "VASP 6.6.1", "values": {"volume": 24.24, "a": 9.318, "b": 3.74, "c": 13.908}, "minus_measured": {"volume": 0.61, "a": 0.13, "b": 0.023, "c": 0.069}, "volume_above_measured_percent": 2.6}, {"method": "r²SCAN", "program": "our DFT code", "values": {"volume": 24.98, "a": 9.466, "b": 3.742, "c": 14.101}, "minus_measured": {"volume": 1.35, "a": 0.278, "b": 0.025, "c": 0.262}, "volume_above_measured_percent": 5.7, "vCPU_hours": 0.3, "longest_run": "Our DFT code, r²SCAN relaxation (20 atoms, 16 k-points, 6 steps): 32 s on 4 vCPUs (AMD EPYC)"}, {"method": "r²SCAN+D3", "program": "our DFT code", "values": {"volume": 23.93, "a": 9.307, "b": 3.726, "c": 13.804}, "minus_measured": {"volume": 0.3, "a": 0.119, "b": 0.009, "c": -0.035}, "volume_above_measured_percent": 1.3, "vCPU_hours": 0.24, "longest_run": "Our DFT code, r²SCAN+D3 relaxation (20 atoms, 16 k-points, 6 steps): 22 s on 4 vCPUs (AMD EPYC)"}, {"method": "r²SCAN+D4", "program": "our DFT code", "values": {"volume": 24.29, "a": 9.36, "b": 3.733, "c": 13.905}, "minus_measured": {"volume": 0.66, "a": 0.172, "b": 0.016, "c": 0.066}, "volume_above_measured_percent": 2.8, "vCPU_hours": 0.28, "longest_run": "Our DFT code, r²SCAN+D4 relaxation (20 atoms, 16 k-points, 6 steps): 28 s on 4 vCPUs (AMD EPYC)"}, {"method": "r²SCAN+rVV10", "program": "our DFT code", "values": {"volume": 23.98, "a": 9.303, "b": 3.728, "c": 13.83}, "minus_measured": {"volume": 0.35, "a": 0.115, "b": 0.011, "c": -0.009}, "volume_above_measured_percent": 1.5, "vCPU_hours": 0.35, "longest_run": "Our DFT code, r²SCAN+rVV10 single point (20 atoms, 20 k-points, spin-polarised): 23 s on 4 vCPUs (Intel Xeon)"}, {"method": "SCAN", "program": "VASP 6.6.1", "values": {"volume": 24.62, "a": 9.404, "b": 3.741, "c": 13.997}, "minus_measured": {"volume": 0.99, "a": 0.216, "b": 0.024, "c": 0.158}, "volume_above_measured_percent": 4.2}], "hybrid functionals": [{"method": "B3LYP", "program": "our DFT code", "caution": "Some of these results are doubtful; see the notes after them.", "values": {"volume": 28.68, "a": 10.031, "b": 3.802, "c": 15.041}, "minus_measured": {"volume": 5.05, "a": 0.843, "b": 0.085, "c": 1.202}, "volume_above_measured_percent": 21.4, "vCPU_hours": 1.5, "longest_run": "Our DFT code, B3LYP relaxation (20 atoms, 12 k-points, 7 steps): 92 s on 16 vCPUs (AMD EPYC)"}, {"method": "HSE06", "program": "our DFT code", "values": {"volume": 25.36, "a": 9.526, "b": 3.73, "c": 14.273}, "minus_measured": {"volume": 1.73, "a": 0.338, "b": 0.013, "c": 0.434}, "volume_above_measured_percent": 7.3, "vCPU_hours": 1.1, "longest_run": "Our DFT code, HSE06 relaxation (20 atoms, 12 k-points, 8 steps): 85 s on 16 vCPUs (AMD EPYC)"}, {"method": "HSE06+D3", "program": "our DFT code", "values": {"volume": 22.54, "a": 9.026, "b": 3.688, "c": 13.545}, "minus_measured": {"volume": -1.09, "a": -0.162, "b": -0.029, "c": -0.294}, "volume_above_measured_percent": -4.6, "vCPU_hours": 0.84, "longest_run": "Our DFT code, HSE06+D3 relaxation (20 atoms, 12 k-points, 8 steps): 59 s on 16 vCPUs (AMD EPYC)"}, {"method": "HSEsol", "program": "our DFT code", "values": {"volume": 23.6, "a": 9.245, "b": 3.697, "c": 13.807}, "minus_measured": {"volume": -0.03, "a": 0.057, "b": -0.02, "c": -0.032}, "volume_above_measured_percent": -0.1, "vCPU_hours": 4.8, "longest_run": "Our DFT code, HSEsol relaxation (20 atoms, 12 k-points, 7 steps): 14 min on 16 vCPUs (Intel Xeon)"}, {"method": "PBE0", "program": "our DFT code", "values": {"volume": 25.28, "a": 9.491, "b": 3.729, "c": 14.284}, "minus_measured": {"volume": 1.65, "a": 0.303, "b": 0.012, "c": 0.445}, "volume_above_measured_percent": 7.0, "vCPU_hours": 1.0, "longest_run": "Our DFT code, PBE0 relaxation (20 atoms, 12 k-points, 7 steps): 68 s on 16 vCPUs (AMD EPYC)"}, {"method": "r²SCAN0", "program": "our DFT code", "values": {"volume": 25.07, "a": 9.426, "b": 3.73, "c": 14.259}, "minus_measured": {"volume": 1.44, "a": 0.238, "b": 0.013, "c": 0.42}, "volume_above_measured_percent": 6.1, "vCPU_hours": 1.8, "longest_run": "Our DFT code, r²SCAN0 relaxation (20 atoms, 12 k-points, 8 steps): 3.5 min on 16 vCPUs (Intel Xeon)"}, {"method": "r²SCANh", "program": "our DFT code", "values": {"volume": 25.02, "a": 9.447, "b": 3.738, "c": 14.173}, "minus_measured": {"volume": 1.39, "a": 0.259, "b": 0.021, "c": 0.334}, "volume_above_measured_percent": 5.9, "vCPU_hours": 0.99, "longest_run": "Our DFT code, r²SCANh relaxation (20 atoms, 12 k-points, 7 steps): 54 s on 16 vCPUs (AMD EPYC)"}]}, "without_a_value": [{"methods": ["AM05 in VASP", "OFR2 in VASP"], "why": "It gave no result. The electrons did not reach self-consistency."}, {"methods": ["revTPSS in VASP"], "why": "Our set-up doesn't run it."}, {"methods": ["r²SCAN-L in VASP"], "why": "Our set-up doesn't run it."}], "notes_on_the_results": {"notes_on_several_methods": [{"methods": ["BLYP", "revPBE", "RPBE", "B3LYP"], "note": "Its relaxation moved far from the starting structure, so its bonding may differ from the real crystal's."}, {"methods": ["BLYP", "revPBE", "RPBE", "B3LYP"], "note": "Its layers, chains or molecules are all but unbound in this functional, so its volume probably depends on where the relaxation stopped."}]}}